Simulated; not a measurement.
{"formula": "Er3Al5O12", "space_group": "Ia-3d", "property": "cell", "units": {"volume": "Å³ per atom", "a": "Å"}, "notes": ["The measured volume is a single paper's, mostly at room temperature, and other papers' can differ from it by 1 or 2%.", "A calculated cell leaves out zero-point and thermal expansion, unless its method names them.", "The starting structure is a measured one from the Crystallography Open Database, with 80 atoms in the primitive cell.", "Our PAW files hold the 4f electrons of Er in the core, as those of a trivalent ion, so its 4f moments and levels are left out unless a method treats that shell by name.", "A method without structure_from relaxed the crystal itself. Its time sums all of its runs on this crystal, with any search of magnetic orders. A method with structure_from starts from that ground state, whose runs its time leaves out, and so does one with relaxed_again_from, which then relaxes the crystal by its own method. Runs on elements and free atoms, which many crystals share, are mostly left out too. Machines differ, so like runs' times can differ severalfold. K-points are counted before symmetry."], "measured": [{"quantity": "volume", "value": 10.75, "conditions": "at 295 K", "source": "Dobrzycki et al., Inorganic Chemistry, 2004; COD 4312132"}, {"quantity": "a", "value": 11.983, "conditions": "at 295 K", "source": "Dobrzycki et al., Inorganic Chemistry, 2004; COD 4312132"}], "calculated": {"the local density approximation": [{"method": "LDA", "program": "our DFT code", "values": {"volume": 10.28, "a": 11.805}, "minus_measured": {"volume": -0.47, "a": -0.178}, "volume_above_measured_percent": -4.4, "vCPU_hours": 0.54, "longest_run": "Our DFT code, LDA relaxation (80 atoms, 3×3×3 k-mesh, 5 steps): 29 s on 16 vCPUs (AMD EPYC)"}], "GGAs": [{"method": "AM05", "program": "VASP 6.6.1", "values": {"volume": 10.64, "a": 11.939}, "minus_measured": {"volume": -0.11, "a": -0.044}, "volume_above_measured_percent": -1.1}, {"method": "BLYP", "program": "our DFT code", "values": {"volume": 11.18, "a": 12.14}, "minus_measured": {"volume": 0.43, "a": 0.157}, "volume_above_measured_percent": 4.0, "vCPU_hours": 0.76, "longest_run": "Our DFT code, BLYP relaxation (80 atoms, 3×3×3 k-mesh, 6 steps): 66 s on 16 vCPUs (AMD EPYC)"}, {"method": "PBE", "program": "our DFT code", "values": {"volume": 10.93, "a": 12.047}, "minus_measured": {"volume": 0.18, "a": 0.064}, "volume_above_measured_percent": 1.6, "vCPU_hours": 0.66, "longest_run": "Our DFT code, PBE relaxation (80 atoms, 3×3×3 k-mesh, 5 steps): 49 s on 16 vCPUs (Intel Xeon)"}, {"method": "PBEsol", "program": "our DFT code", "values": {"volume": 10.59, "a": 11.923}, "minus_measured": {"volume": -0.16, "a": -0.06}, "volume_above_measured_percent": -1.5, "vCPU_hours": 0.68, "longest_run": "Our DFT code, PBEsol relaxation (80 atoms, 3×3×3 k-mesh, 4 steps): 42 s on 16 vCPUs (Intel Xeon)"}, {"method": "revPBE", "program": "our DFT code", "values": {"volume": 11.14, "a": 12.123}, "minus_measured": {"volume": 0.39, "a": 0.14}, "volume_above_measured_percent": 3.6, "vCPU_hours": 0.51, "longest_run": "Our DFT code, revPBE relaxation (80 atoms, 3×3×3 k-mesh, 5 steps): 31 s on 16 vCPUs (AMD EPYC)"}, {"method": "RPBE", "program": "our DFT code", "values": {"volume": 11.21, "a": 12.15}, "minus_measured": {"volume": 0.46, "a": 0.167}, "volume_above_measured_percent": 4.2, "vCPU_hours": 0.91, "longest_run": "Our DFT code, RPBE relaxation (80 atoms, 3×3×3 k-mesh, 6 steps): 97 s on 16 vCPUs (Intel Xeon)"}], "GGAs with dispersion forces": [{"method": "BEEF-vdW", "program": "VASP 6.6.1", "values": {"volume": 11.01, "a": 12.078}, "minus_measured": {"volume": 0.26, "a": 0.095}, "volume_above_measured_percent": 2.4}, {"method": "optB86b-vdW", "program": "VASP 6.6.1", "values": {"volume": 10.75, "a": 11.981}, "minus_measured": {"volume": 0.0, "a": -0.002}, "volume_above_measured_percent": -0.1}, {"method": "optB88-vdW", "program": "VASP 6.6.1", "values": {"volume": 10.82, "a": 12.008}, "minus_measured": {"volume": 0.07, "a": 0.025}, "volume_above_measured_percent": 0.6}, {"method": "PBE+D3", "program": "our DFT code", "values": {"volume": 10.72, "a": 11.97}, "minus_measured": {"volume": -0.03, "a": -0.013}, "volume_above_measured_percent": -0.3, "vCPU_hours": 0.69, "longest_run": "Our DFT code, PBE+D3 relaxation (80 atoms, 3×3×3 k-mesh, 5 steps): 46 s on 16 vCPUs (AMD EPYC)"}, {"method": "rev-vdW-DF2", "program": "VASP 6.6.1", "values": {"volume": 10.76, "a": 11.986}, "minus_measured": {"volume": 0.01, "a": 0.003}, "volume_above_measured_percent": 0.1}, {"method": "revPBE+D3", "program": "our DFT code", "values": {"volume": 10.72, "a": 11.97}, "minus_measured": {"volume": -0.03, "a": -0.013}, "volume_above_measured_percent": -0.3, "vCPU_hours": 0.66, "longest_run": "Our DFT code, revPBE+D3 relaxation (80 atoms, 3×3×3 k-mesh, 5 steps): 61 s on 16 vCPUs (Intel Xeon)"}, {"method": "rVV10", "program": "VASP 6.6.1", "values": {"volume": 11.03, "a": 12.084}, "minus_measured": {"volume": 0.28, "a": 0.101}, "volume_above_measured_percent": 2.6}, {"method": "vdW-DF-cx", "program": "VASP 6.6.1", "values": {"volume": 10.68, "a": 11.956}, "minus_measured": {"volume": -0.07, "a": -0.027}, "volume_above_measured_percent": -0.7}, {"method": "vdW-DF2", "program": "VASP 6.6.1", "values": {"volume": 11.35, "a": 12.202}, "minus_measured": {"volume": 0.6, "a": 0.219}, "volume_above_measured_percent": 5.6}, {"method": "vdW-DF3-opt2", "program": "VASP 6.6.1", "values": {"volume": 10.72, "a": 11.969}, "minus_measured": {"volume": -0.03, "a": -0.014}, "volume_above_measured_percent": -0.3}], "meta-GGAs": [{"method": "LAK", "program": "VASP 6.6.1", "values": {"volume": 10.81, "a": 12.005}, "minus_measured": {"volume": 0.06, "a": 0.022}, "volume_above_measured_percent": 0.5}, {"method": "MS2", "program": "VASP 6.6.1", "values": {"volume": 10.56, "a": 11.912}, "minus_measured": {"volume": -0.19, "a": -0.071}, "volume_above_measured_percent": -1.8}, {"method": "revTPSS", "program": "VASP 6.6.1", "values": {"volume": 10.72, "a": 11.972}, "minus_measured": {"volume": -0.03, "a": -0.011}, "volume_above_measured_percent": -0.3}, {"method": "r²SCAN", "program": "our DFT code", "values": {"volume": 10.62, "a": 11.932}, "minus_measured": {"volume": -0.13, "a": -0.051}, "volume_above_measured_percent": -1.3, "vCPU_hours": 0.3, "H100_GPU_hours": 0.0011, "longest_run": "Our DFT code, r²SCAN single point (80 atoms, 4×4×4 k-mesh): 57 s on 4 vCPUs (Intel Xeon 6975P-C)"}, {"method": "r²SCAN", "program": "VASP 6.6.1", "values": {"volume": 10.62, "a": 11.934}, "minus_measured": {"volume": -0.13, "a": -0.049}, "volume_above_measured_percent": -1.2}, {"method": "r²SCAN+D3", "program": "our DFT code", "values": {"volume": 10.53, "a": 11.899}, "minus_measured": {"volume": -0.22, "a": -0.084}, "volume_above_measured_percent": -2.1, "vCPU_hours": 0.39, "longest_run": "Our DFT code, r²SCAN+D3 single point (80 atoms, 3×3×3 k-mesh, spin-polarised): 18 s on 16 vCPUs (Intel Xeon)"}, {"method": "r²SCAN+D4", "program": "our DFT code", "values": {"volume": 10.55, "a": 11.905}, "minus_measured": {"volume": -0.2, "a": -0.078}, "volume_above_measured_percent": -1.9, "vCPU_hours": 0.39, "longest_run": "Our DFT code, r²SCAN+D4 single point (80 atoms, 3×3×3 k-mesh, spin-polarised): 21 s on 16 vCPUs (Intel Xeon)"}, {"method": "r²SCAN+rVV10", "program": "our DFT code", "values": {"volume": 10.54, "a": 11.904}, "minus_measured": {"volume": -0.21, "a": -0.079}, "volume_above_measured_percent": -2.0, "vCPU_hours": 0.42, "longest_run": "Our DFT code, r²SCAN+rVV10 single point with band energies (80 atoms, 3×3×3 k-mesh, bands at 8 k-points): 19 s on 16 vCPUs (Intel Xeon)"}, {"method": "SCAN", "program": "VASP 6.6.1", "values": {"volume": 10.54, "a": 11.902}, "minus_measured": {"volume": -0.21, "a": -0.081}, "volume_above_measured_percent": -2.0}], "hybrid functionals": [{"method": "B3LYP", "program": "our DFT code", "values": {"volume": 10.85, "a": 12.019}, "minus_measured": {"volume": 0.1, "a": 0.036}, "volume_above_measured_percent": 0.9, "vCPU_hours": 7.1, "H100_GPU_hours": 0.0011, "longest_run": "Our DFT code, B3LYP relaxation (80 atoms, 2×2×2 k-mesh, 5 steps): 11 min on 32 vCPUs (Intel Xeon)"}, {"method": "HSE06", "program": "our DFT code", "values": {"volume": 10.62, "a": 11.931}, "minus_measured": {"volume": -0.13, "a": -0.052}, "volume_above_measured_percent": -1.3, "vCPU_hours": 3.7, "H100_GPU_hours": 0.0011, "longest_run": "Our DFT code, HSE06 relaxation (80 atoms, 2×2×2 k-mesh, 4 steps): 4.3 min on 32 vCPUs (AMD EPYC)"}, {"method": "HSE06+D3", "program": "our DFT code", "values": {"volume": 10.37, "a": 11.84}, "minus_measured": {"volume": -0.38, "a": -0.143}, "volume_above_measured_percent": -3.5, "vCPU_hours": 5.4, "longest_run": "Our DFT code, HSE06 single point (80 atoms, 2×2×2 k-mesh): 6.3 min on 16 vCPUs (Intel Xeon)"}, {"method": "HSEsol", "program": "our DFT code", "values": {"volume": 10.39, "a": 11.846}, "minus_measured": {"volume": -0.36, "a": -0.137}, "volume_above_measured_percent": -3.4, "vCPU_hours": 3.8, "H100_GPU_hours": 0.0011, "longest_run": "Our DFT code, HSEsol relaxation (80 atoms, 2×2×2 k-mesh, 5 steps): 5.0 min on 32 vCPUs (AMD EPYC)"}, {"method": "PBE0", "program": "our DFT code", "values": {"volume": 10.61, "a": 11.931}, "minus_measured": {"volume": -0.14, "a": -0.052}, "volume_above_measured_percent": -1.3, "vCPU_hours": 6.4, "H100_GPU_hours": 0.0029, "longest_run": "Our DFT code, PBE0 relaxation (80 atoms, 2×2×2 k-mesh, 4 steps): 10 min on 32 vCPUs (Intel Xeon)"}, {"method": "r²SCAN0", "program": "our DFT code", "values": {"volume": 10.45, "a": 11.868}, "minus_measured": {"volume": -0.3, "a": -0.115}, "volume_above_measured_percent": -2.8, "vCPU_hours": 4.0, "H100_GPU_hours": 0.0011, "longest_run": "Our DFT code, r²SCAN0 relaxation (80 atoms, 2×2×2 k-mesh, 5 steps): 5.1 min on 32 vCPUs (AMD EPYC)"}, {"method": "r²SCANh", "program": "our DFT code", "values": {"volume": 10.55, "a": 11.905}, "minus_measured": {"volume": -0.2, "a": -0.078}, "volume_above_measured_percent": -1.9, "vCPU_hours": 2.8, "H100_GPU_hours": 0.002, "longest_run": "Our DFT code, r²SCANh relaxation (80 atoms, 2×2×2 k-mesh, 4 steps): 3.7 min on 32 vCPUs (AMD EPYC)"}]}, "without_a_value": [{"methods": ["OFR2 in VASP"], "why": "Our set-up doesn't run it."}]}